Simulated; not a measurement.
{"formula": "SmS", "space_group": "Fm-3m", "property": "formation and cohesive energy", "units": {"formation energy": "eV per atom", "cohesive energy": "eV per atom"}, "notes": ["A measured enthalpy of formation is usually for about 298 K, and from the elements in their standard states. It includes zero-point motion and the heat that the compound and its elements take up from 0 K, which a calculated formation energy leaves out.", "The measured volume is a single paper's, mostly at room temperature, and other papers' can differ from it by 1 or 2%.", "The starting structure is a measured one from the Crystallography Open Database, with 2 atoms in the primitive cell.", "Our PAW files hold the 4f electrons of Sm in the core, as those of a trivalent ion, so its 4f moments and levels are left out unless a method treats that shell by name. The crystal may really hold Sm²⁺, and values for the trivalent ion would then be far off through no fault of the functionals.", "A method without structure_from relaxed the crystal itself. Its time sums all of its runs on this crystal, with any search of magnetic orders. A method with structure_from starts from that ground state, whose runs its time leaves out, and so does one with relaxed_again_from, which then relaxes the crystal by its own method. Runs on elements and free atoms, which many crystals share, are mostly left out too. Machines differ, so like runs' times can differ severalfold. K-points are counted before symmetry."], "measured": [{"quantity": "enthalpy of formation", "value": -2.233, "conditions": "at 298 K, taken here to be of the form with space group Fm-3m", "source": "quoted by Horichok et al., Chemistry & Chemical Technology, 2017"}, {"quantity": "cohesive energy", "value": 4.74, "conditions": "as an enthalpy, which we made from the first enthalpy of formation above and the elements' measured enthalpies of atomisation at 298 K", "source": "for the elements, Li, A Compendium of Geochemistry, 2000, Table I-2, mostly from the NBS tables of 1982; Cox et al., CODATA Key Values for Thermodynamics, 1989", "remark": "Vibrations, and the free atoms' spin–orbit coupling, usually put such a value below the cohesive energy that is calculated without them, most of all with light or with heavy elements."}], "calculated": {"learned potentials": [{"method": "MACE-MPA-0 (a learned potential that was trained on PBE), at its own relaxed structure and not DFT's", "program": "UPET 0.3.1; MACE 0.3.16; ASE 3.30", "values": {"formation energy": -2.028}, "minus_measured": {"formation energy": 0.205}, "vCPU_hours": 0.24, "longest_run": "The learned potentials MACE-MPA-0, PET-MAD, PET-OMat and PET-OMATPES, relaxation in each (32 atoms): 1.9 min on 4 vCPUs (AMD EPYC)", "time_is_shared_with": ["PET-OMat"]}, {"method": "PET-OMat (a learned potential that was trained on PBE), at its own relaxed structure and not DFT's", "program": "UPET 0.3.1; MACE 0.3.16; ASE 3.30", "values": {"formation energy": -2.017}, "minus_measured": {"formation energy": 0.216}, "vCPU_hours": 0.24, "longest_run": "The learned potentials MACE-MPA-0, PET-MAD, PET-OMat and PET-OMATPES, relaxation in each (32 atoms): 1.9 min on 4 vCPUs (AMD EPYC)", "time_is_shared_with": ["MACE-MPA-0"]}], "the local density approximation": [], "GGAs": [], "GGAs with dispersion forces": [], "meta-GGAs": [], "hybrid functionals": [], "the RPA": []}, "without_a_value": [{"methods": ["HSE06 in VASP"], "why": "Our set-up doesn't run it."}, {"methods": ["AM05 in VASP"], "why": "It ran, and gave no value of this that we count. Its report says: Elemental S couldn't be calculated in AM05, so there is no formation energy."}, {"methods": ["r²SCAN in ABINIT"], "why": "Our set-up doesn't run it."}, {"methods": ["AFQMC on cohesion"], "why": "Our set-up doesn't run it: AFQMC isn't set up for Sm, for want of an atomic dataset with which its Hartree–Fock and RPA parts are known to be sound."}, {"methods": ["diffusion Monte Carlo on cohesion"], "why": "Our set-up doesn't run it: This tool has no energy for a free atom of Sm."}]}